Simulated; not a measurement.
{"formula": "AgGaTe2", "space_group": "I-42d", "property": "cell", "units": {"volume": "Å³ per atom", "a": "Å", "c": "Å"}, "notes": ["The measured volume is a single paper's, mostly at room temperature, and other papers' can differ from it by 1 or 2%.", "A calculated cell leaves out zero-point and thermal expansion, unless its method names them.", "The starting structure is a measured one from the Crystallography Open Database, with 8 atoms in the primitive cell.", "A method without structure_from relaxed the crystal itself. Its time sums all of its runs on this crystal, with any search of magnetic orders. A method with structure_from starts from that ground state, whose runs its time leaves out, and so does one with relaxed_again_from, which then relaxes the crystal by its own method. Runs on elements and free atoms, which many crystals share, are mostly left out too. Machines differ, so like runs' times can differ severalfold. K-points are counted before symmetry."], "measured": [{"quantity": "volume", "value": 29.51, "conditions": "at an unlisted temperature", "source": "Hahn et al., Zeitschrift für anorganische und allgemeine Chemie, 1953; COD 1509354"}, {"quantity": "a", "value": 6.288, "conditions": "at an unlisted temperature", "source": "Hahn et al., Zeitschrift für anorganische und allgemeine Chemie, 1953; COD 1509354"}, {"quantity": "c", "value": 11.94, "conditions": "at an unlisted temperature", "source": "Hahn et al., Zeitschrift für anorganische und allgemeine Chemie, 1953; COD 1509354"}], "calculated": {"the local density approximation": [{"method": "LDA", "program": "our DFT code", "values": {"volume": 28.83, "a": 6.193, "c": 12.027}, "minus_measured": {"volume": -0.68, "a": -0.095, "c": 0.087}, "volume_above_measured_percent": -2.3, "vCPU_hours": 0.098, "longest_run": "Our DFT code, LDA relaxation (8 atoms, 75 k-points, 6 steps): 25 s on 4 vCPUs (AMD EPYC)"}], "GGAs": [{"method": "AM05", "program": "VASP 6.6.1", "values": {"volume": 30.14, "a": 6.296, "c": 12.167}, "minus_measured": {"volume": 0.63, "a": 0.008, "c": 0.227}, "volume_above_measured_percent": 2.2}, {"method": "BLYP", "program": "our DFT code", "values": {"volume": 34.07, "a": 6.567, "c": 12.639}, "minus_measured": {"volume": 4.56, "a": 0.279, "c": 0.699}, "volume_above_measured_percent": 15.5, "vCPU_hours": 0.21, "longest_run": "Our DFT code, BLYP relaxation (8 atoms, 75 k-points, 7 steps): 26 s on 4 vCPUs (AMD EPYC)"}, {"method": "PBE", "program": "our DFT code", "values": {"volume": 31.63, "a": 6.409, "c": 12.321}, "minus_measured": {"volume": 2.12, "a": 0.121, "c": 0.381}, "volume_above_measured_percent": 7.2, "vCPU_hours": 0.2, "longest_run": "Our DFT code, PBE single point with band energies (8 atoms, 5×5×5 k-mesh, bands at 61 k-points): 47 s on 4 vCPUs (AMD EPYC)"}, {"method": "PBEsol", "program": "our DFT code", "values": {"volume": 29.82, "a": 6.272, "c": 12.132}, "minus_measured": {"volume": 0.31, "a": -0.016, "c": 0.192}, "volume_above_measured_percent": 1.1, "vCPU_hours": 0.089, "longest_run": "Our DFT code, PBEsol relaxation (8 atoms, 75 k-points, 6 steps): 20 s on 4 vCPUs (AMD EPYC)"}, {"method": "revPBE", "program": "our DFT code", "values": {"volume": 32.63, "a": 6.483, "c": 12.424}, "minus_measured": {"volume": 3.12, "a": 0.195, "c": 0.484}, "volume_above_measured_percent": 10.6, "vCPU_hours": 0.098, "longest_run": "Our DFT code, revPBE single point with band energies (8 atoms, 5×5×5 k-mesh, bands at 61 k-points): 22 s on 4 vCPUs (AMD EPYC)"}, {"method": "RPBE", "program": "our DFT code", "values": {"volume": 33.04, "a": 6.512, "c": 12.464}, "minus_measured": {"volume": 3.53, "a": 0.224, "c": 0.524}, "volume_above_measured_percent": 12.0, "vCPU_hours": 0.1, "longest_run": "Our DFT code, RPBE single point with band energies (8 atoms, 5×5×5 k-mesh, bands at 61 k-points): 22 s on 4 vCPUs (AMD EPYC)"}], "GGAs with dispersion forces": [{"method": "BEEF-vdW", "program": "VASP 6.6.1", "values": {"volume": 32.66, "a": 6.502, "c": 12.361}, "minus_measured": {"volume": 3.15, "a": 0.214, "c": 0.421}, "volume_above_measured_percent": 10.7}, {"method": "optB86b-vdW", "program": "VASP 6.6.1", "values": {"volume": 30.77, "a": 6.361, "c": 12.167}, "minus_measured": {"volume": 1.26, "a": 0.073, "c": 0.227}, "volume_above_measured_percent": 4.3}, {"method": "optB88-vdW", "program": "VASP 6.6.1", "values": {"volume": 31.44, "a": 6.402, "c": 12.272}, "minus_measured": {"volume": 1.93, "a": 0.114, "c": 0.332}, "volume_above_measured_percent": 6.6}, {"method": "PBE+D3", "program": "our DFT code", "values": {"volume": 30.19, "a": 6.316, "c": 12.108}, "minus_measured": {"volume": 0.68, "a": 0.028, "c": 0.168}, "volume_above_measured_percent": 2.3, "vCPU_hours": 0.17, "longest_run": "Our DFT code, PBE+D3 single point with band energies (8 atoms, 5×5×5 k-mesh, bands at 61 k-points): 46 s on 4 vCPUs (AMD EPYC)"}, {"method": "rev-vdW-DF2", "program": "VASP 6.6.1", "values": {"volume": 30.93, "a": 6.37, "c": 12.196}, "minus_measured": {"volume": 1.42, "a": 0.082, "c": 0.256}, "volume_above_measured_percent": 4.8}, {"method": "revPBE+D3", "program": "our DFT code", "values": {"volume": 29.73, "a": 6.302, "c": 11.979}, "minus_measured": {"volume": 0.22, "a": 0.014, "c": 0.039}, "volume_above_measured_percent": 0.8, "vCPU_hours": 0.083, "longest_run": "Our DFT code, revPBE+D3 relaxation (8 atoms, 75 k-points, 5 steps): 23 s on 4 vCPUs (AMD EPYC)"}, {"method": "rVV10", "program": "VASP 6.6.1", "values": {"volume": 32.09, "a": 6.446, "c": 12.359}, "minus_measured": {"volume": 2.58, "a": 0.158, "c": 0.419}, "volume_above_measured_percent": 8.8}, {"method": "vdW-DF-cx", "program": "VASP 6.6.1", "values": {"volume": 30.21, "a": 6.32, "c": 12.101}, "minus_measured": {"volume": 0.7, "a": 0.032, "c": 0.161}, "volume_above_measured_percent": 2.4}, {"method": "vdW-DF2", "program": "VASP 6.6.1", "values": {"volume": 35.05, "a": 6.645, "c": 12.701}, "minus_measured": {"volume": 5.54, "a": 0.357, "c": 0.761}, "volume_above_measured_percent": 18.8}, {"method": "vdW-DF3-opt2", "program": "VASP 6.6.1", "values": {"volume": 30.73, "a": 6.355, "c": 12.176}, "minus_measured": {"volume": 1.22, "a": 0.067, "c": 0.236}, "volume_above_measured_percent": 4.2}], "meta-GGAs": [{"method": "LAK", "program": "VASP 6.6.1", "values": {"volume": 32.89, "a": 6.537, "c": 12.317}, "minus_measured": {"volume": 3.38, "a": 0.249, "c": 0.377}, "volume_above_measured_percent": 11.5}, {"method": "MS2", "program": "VASP 6.6.1", "values": {"volume": 29.9, "a": 6.29, "c": 12.09}, "minus_measured": {"volume": 0.39, "a": 0.002, "c": 0.15}, "volume_above_measured_percent": 1.3}, {"method": "OFR2", "program": "VASP 6.6.1", "values": {"volume": 29.87, "a": 6.295, "c": 12.063}, "minus_measured": {"volume": 0.36, "a": 0.007, "c": 0.123}, "volume_above_measured_percent": 1.3}, {"method": "revTPSS", "program": "VASP 6.6.1", "values": {"volume": 30.47, "a": 6.345, "c": 12.109}, "minus_measured": {"volume": 0.96, "a": 0.057, "c": 0.169}, "volume_above_measured_percent": 3.3}, {"method": "r²SCAN", "program": "our DFT code", "values": {"volume": 30.7, "a": 6.365, "c": 12.123}, "minus_measured": {"volume": 1.19, "a": 0.077, "c": 0.183}, "volume_above_measured_percent": 4.0, "vCPU_hours": 0.16, "longest_run": "Our DFT code, r²SCAN single point (8 atoms, 36 k-points, spin-polarised): 37 s on 4 vCPUs (Intel Xeon 6975P-C)"}, {"method": "r²SCAN", "program": "VASP 6.6.1", "values": {"volume": 30.69, "a": 6.366, "c": 12.118}, "minus_measured": {"volume": 1.18, "a": 0.078, "c": 0.178}, "volume_above_measured_percent": 4.0}, {"method": "r²SCAN+D3", "program": "our DFT code", "values": {"volume": 30.13, "a": 6.326, "c": 12.046}, "minus_measured": {"volume": 0.62, "a": 0.038, "c": 0.106}, "volume_above_measured_percent": 2.1, "vCPU_hours": 0.12, "longest_run": "Our DFT code, r²SCAN+D3 relaxation (8 atoms, 75 k-points, 5 steps): 28 s on 4 vCPUs (AMD EPYC)"}, {"method": "r²SCAN+D4", "program": "our DFT code", "values": {"volume": 30.27, "a": 6.337, "c": 12.06}, "minus_measured": {"volume": 0.76, "a": 0.049, "c": 0.12}, "volume_above_measured_percent": 2.6, "vCPU_hours": 0.12, "longest_run": "Our DFT code, r²SCAN+D4 single point with band energies (8 atoms, 5×5×5 k-mesh, bands at 61 k-points): 29 s on 4 vCPUs (AMD EPYC)"}, {"method": "r²SCAN+rVV10", "program": "our DFT code", "values": {"volume": 30.15, "a": 6.327, "c": 12.05}, "minus_measured": {"volume": 0.64, "a": 0.039, "c": 0.11}, "volume_above_measured_percent": 2.2, "vCPU_hours": 0.57, "longest_run": "Our DFT code, r²SCAN+rVV10 relaxation (8 atoms, 75 k-points, 5 steps): 4.3 min on 4 vCPUs (Intel Xeon)"}, {"method": "r²SCAN-L", "program": "VASP 6.6.1", "values": {"volume": 31.13, "a": 6.407, "c": 12.134}, "minus_measured": {"volume": 1.62, "a": 0.119, "c": 0.194}, "volume_above_measured_percent": 5.5}, {"method": "SCAN", "program": "VASP 6.6.1", "values": {"volume": 30.19, "a": 6.321, "c": 12.09}, "minus_measured": {"volume": 0.68, "a": 0.033, "c": 0.15}, "volume_above_measured_percent": 2.3}], "hybrid functionals": [{"method": "B3LYP", "program": "our DFT code", "values": {"volume": 32.7, "a": 6.504, "c": 12.371}, "minus_measured": {"volume": 3.19, "a": 0.216, "c": 0.431}, "volume_above_measured_percent": 10.8, "vCPU_hours": 1.9, "longest_run": "Our DFT code, B3LYP relaxation (8 atoms, 32 k-points, 5 steps): 2.3 min on 16 vCPUs (AMD EPYC)"}, {"method": "HSE06", "program": "our DFT code", "values": {"volume": 30.89, "a": 6.38, "c": 12.142}, "minus_measured": {"volume": 1.38, "a": 0.092, "c": 0.202}, "volume_above_measured_percent": 4.7, "vCPU_hours": 1.7, "longest_run": "Our DFT code, HSE06 relaxation (8 atoms, 32 k-points, 4 steps): 97 s on 16 vCPUs (AMD EPYC)"}, {"method": "HSE06+D3", "program": "our DFT code", "values": {"volume": 29.26, "a": 6.27, "c": 11.907}, "minus_measured": {"volume": -0.25, "a": -0.018, "c": -0.033}, "volume_above_measured_percent": -0.8, "vCPU_hours": 2.4, "longest_run": "Our DFT code, r²SCAN+rVV10 relaxation (8 atoms, 75 k-points, 5 steps): 4.3 min on 4 vCPUs (Intel Xeon)"}, {"method": "HSEsol", "program": "our DFT code", "values": {"volume": 29.71, "a": 6.29, "c": 12.016}, "minus_measured": {"volume": 0.2, "a": 0.002, "c": 0.076}, "volume_above_measured_percent": 0.7, "vCPU_hours": 2.0, "longest_run": "Our DFT code, HSEsol single point (8 atoms, 32 k-points, spin-polarised): 2.2 min on 16 vCPUs (Intel Xeon)"}, {"method": "PBE0", "program": "our DFT code", "values": {"volume": 30.81, "a": 6.375, "c": 12.128}, "minus_measured": {"volume": 1.3, "a": 0.087, "c": 0.188}, "volume_above_measured_percent": 4.4, "vCPU_hours": 2.2, "longest_run": "Our DFT code, PBE0 relaxation (8 atoms, 32 k-points, 4 steps): 2.4 min on 16 vCPUs (Intel Xeon)"}, {"method": "r²SCAN0", "program": "our DFT code", "values": {"volume": 30.39, "a": 6.355, "c": 12.037}, "minus_measured": {"volume": 0.88, "a": 0.067, "c": 0.097}, "volume_above_measured_percent": 3.0, "vCPU_hours": 1.9, "longest_run": "Our DFT code, r²SCAN0 single point with band energies (8 atoms, 75 k-points, bands at 1 k-point): 89 s on 16 vCPUs (Intel Xeon)"}, {"method": "r²SCANh", "program": "our DFT code", "values": {"volume": 30.56, "a": 6.361, "c": 12.084}, "minus_measured": {"volume": 1.05, "a": 0.073, "c": 0.144}, "volume_above_measured_percent": 3.6, "vCPU_hours": 1.6, "longest_run": "Our DFT code, r²SCANh relaxation (8 atoms, 32 k-points, 4 steps): 1.7 min on 16 vCPUs (AMD EPYC)"}]}}